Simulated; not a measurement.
{"formula": "MgCu2", "space_group": "Fd-3m", "property": "cell", "units": {"volume": "Å³ per atom", "a": "Å"}, "notes": ["The measured volume is a single paper's, mostly at room temperature, and other papers' can differ from it by 1 or 2%.", "A calculated cell leaves out zero-point and thermal expansion, unless its method names them.", "The starting structure is a measured one from the Crystallography Open Database, with 6 atoms in the primitive cell.", "A method without structure_from relaxed the crystal itself. Its time sums all of its runs on this crystal, with any search of magnetic orders. A method with structure_from starts from that ground state, whose runs its time leaves out, and so does one with relaxed_again_from, which then relaxes the crystal by its own method. Runs on elements and free atoms, which many crystals share, are mostly left out too. Machines differ, so like runs' times can differ severalfold. K-points are counted before symmetry."], "measured": [{"quantity": "volume", "value": 14.42, "conditions": "at an unlisted temperature", "source": "Zeitschrift für Metallkunde 43, 396, 1952; COD 1524810"}, {"quantity": "a", "value": 7.021, "conditions": "at an unlisted temperature", "source": "Zeitschrift für Metallkunde 43, 396, 1952; COD 1524810"}], "calculated": {"learned potentials": [{"method": "MACE-MPA-0 (a learned potential that was trained on PBE), at its own relaxed structure and not DFT's", "program": "UPET 0.3.1; MACE 0.3.16; ASE 3.30", "calculation": "a look by learned potentials", "values": {"volume": 14.57}, "minus_measured": {"volume": 0.15}, "vCPU_hours": 0.47, "longest_run": "The learned potentials MACE-MPA-0, PET-MAD, PET-OMat and PET-OMATPES, relaxation in each (32 atoms): 35 s on 4 vCPUs (AMD EPYC)", "time_is_shared_with": ["PET-MAD", "PET-OMATPES", "PET-OMat"]}, {"method": "PET-MAD (a learned potential that was trained on r²SCAN), at its own relaxed structure and not DFT's", "program": "UPET 0.3.1; MACE 0.3.16; ASE 3.30", "calculation": "a look by learned potentials", "values": {"volume": 14.03}, "minus_measured": {"volume": -0.39}, "vCPU_hours": 0.47, "longest_run": "The learned potentials MACE-MPA-0, PET-MAD, PET-OMat and PET-OMATPES, relaxation in each (32 atoms): 35 s on 4 vCPUs (AMD EPYC)", "time_is_shared_with": ["PET-OMATPES", "PET-OMat", "MACE-MPA-0"]}, {"method": "PET-OMat (a learned potential that was trained on PBE), at its own relaxed structure and not DFT's", "program": "UPET 0.3.1; MACE 0.3.16; ASE 3.30", "calculation": "a look by learned potentials", "values": {"volume": 14.38}, "minus_measured": {"volume": -0.04}, "vCPU_hours": 0.47, "longest_run": "The learned potentials MACE-MPA-0, PET-MAD, PET-OMat and PET-OMATPES, relaxation in each (32 atoms): 35 s on 4 vCPUs (AMD EPYC)", "time_is_shared_with": ["PET-MAD", "PET-OMATPES", "MACE-MPA-0"]}, {"method": "PET-OMATPES (a learned potential that was trained on r²SCAN), at its own relaxed structure and not DFT's", "program": "UPET 0.3.1; MACE 0.3.16; ASE 3.30", "calculation": "a look by learned potentials", "values": {"volume": 14.01}, "minus_measured": {"volume": -0.41}, "vCPU_hours": 0.47, "longest_run": "The learned potentials MACE-MPA-0, PET-MAD, PET-OMat and PET-OMATPES, relaxation in each (32 atoms): 35 s on 4 vCPUs (AMD EPYC)", "time_is_shared_with": ["PET-MAD", "PET-OMat", "MACE-MPA-0"]}], "the local density approximation": [{"method": "LDA", "program": "our DFT code", "values": {"volume": 13.34, "a": 6.842}, "minus_measured": {"volume": -1.08, "a": -0.179}, "volume_above_measured_percent": -7.5, "vCPU_hours": 0.049, "longest_run": "Our DFT code, LDA relaxation (6 atoms, 8×8×8 k-mesh, 4 steps): 11 s on 4 vCPUs (AMD EPYC)"}], "GGAs": [{"method": "AM05", "program": "VASP 6.6.1", "values": {"volume": 14.0, "a": 6.952}, "minus_measured": {"volume": -0.42, "a": -0.069}, "volume_above_measured_percent": -2.9}, {"method": "BLYP", "program": "our DFT code", "values": {"volume": 15.12, "a": 7.132}, "minus_measured": {"volume": 0.7, "a": 0.111}, "volume_above_measured_percent": 4.8, "vCPU_hours": 0.059, "longest_run": "Our DFT code, BLYP relaxation (6 atoms, 432 k-points, 5 steps): 15 s on 4 vCPUs (AMD EPYC)"}, {"method": "PBE", "program": "VASP 6.6.1", "values": {"volume": 14.63, "a": 7.055}, "minus_measured": {"volume": 0.21, "a": 0.034}, "volume_above_measured_percent": 1.4}, {"method": "PBE", "program": "our DFT code", "values": {"volume": 14.55, "a": 7.041}, "minus_measured": {"volume": 0.13, "a": 0.02}, "volume_above_measured_percent": 0.9, "vCPU_hours": 0.06, "longest_run": "Our DFT code, PBE relaxation (6 atoms, 432 k-points, 5 steps): 13 s on 4 vCPUs (Intel Xeon)"}, {"method": "PBEsol", "program": "our DFT code", "values": {"volume": 13.89, "a": 6.934}, "minus_measured": {"volume": -0.53, "a": -0.087}, "volume_above_measured_percent": -3.7, "vCPU_hours": 0.044, "longest_run": "Our DFT code, PBEsol relaxation (6 atoms, 432 k-points, 4 steps): 9 s on 4 vCPUs (AMD EPYC)"}, {"method": "PBEsol", "program": "VASP 6.6.1", "values": {"volume": 13.97, "a": 6.947}, "minus_measured": {"volume": -0.45, "a": -0.074}, "volume_above_measured_percent": -3.1}, {"method": "revPBE", "program": "our DFT code", "values": {"volume": 14.94, "a": 7.104}, "minus_measured": {"volume": 0.52, "a": 0.083}, "volume_above_measured_percent": 3.6, "vCPU_hours": 0.054, "longest_run": "Our DFT code, revPBE relaxation (6 atoms, 432 k-points, 5 steps): 14 s on 4 vCPUs (AMD EPYC)"}, {"method": "RPBE", "program": "our DFT code", "values": {"volume": 15.08, "a": 7.126}, "minus_measured": {"volume": 0.66, "a": 0.105}, "volume_above_measured_percent": 4.6, "vCPU_hours": 0.058, "longest_run": "Our DFT code, RPBE relaxation (6 atoms, 432 k-points, 5 steps): 14 s on 4 vCPUs (AMD EPYC)"}, {"method": "PBEsol, at 300 K with vibrations, on the crystal relaxed again in that", "program": "Our DFT code; the learned potential PET-OMAD; the learned potential PET-MAD; the learned potential PET-OMat", "relaxed_again_from": "r²SCAN", "calculation": "quasi-harmonic phonons", "notes": ["Learned potentials only chose its wavevectors and screened its stability."], "values": {"volume": 14.12}, "details": {"volume": "and 13.89 without them"}, "minus_measured": {"volume": -0.3}, "vCPU_hours": 0.82, "longest_run": "Our DFT code, PBEsol single point (12 atoms, 168 k-points): 62 s on 4 vCPUs (AMD EPYC)"}], "GGAs with dispersion forces": [{"method": "BEEF-vdW", "program": "VASP 6.6.1", "values": {"volume": 15.03, "a": 7.119}, "minus_measured": {"volume": 0.61, "a": 0.098}, "volume_above_measured_percent": 4.2}, {"method": "optB86b-vdW", "program": "VASP 6.6.1", "values": {"volume": 14.28, "a": 6.998}, "minus_measured": {"volume": -0.14, "a": -0.023}, "volume_above_measured_percent": -1.0}, {"method": "optB88-vdW", "program": "VASP 6.6.1", "values": {"volume": 14.47, "a": 7.03}, "minus_measured": {"volume": 0.05, "a": 0.009}, "volume_above_measured_percent": 0.4}, {"method": "PBE+D3", "program": "our DFT code", "values": {"volume": 13.75, "a": 6.91}, "minus_measured": {"volume": -0.67, "a": -0.111}, "volume_above_measured_percent": -4.7, "vCPU_hours": 0.056, "longest_run": "Our DFT code, PBE+D3 single point with band energies (6 atoms, 8×8×8 k-mesh, bands at 108 k-points): 11 s on 4 vCPUs (Intel Xeon)"}, {"method": "rev-vdW-DF2", "program": "VASP 6.6.1", "values": {"volume": 14.36, "a": 7.011}, "minus_measured": {"volume": -0.06, "a": -0.01}, "volume_above_measured_percent": -0.4}, {"method": "revPBE+D3", "program": "our DFT code", "values": {"volume": 13.37, "a": 6.847}, "minus_measured": {"volume": -1.05, "a": -0.174}, "volume_above_measured_percent": -7.3, "vCPU_hours": 0.058, "longest_run": "Our DFT code, revPBE+D3 relaxation (6 atoms, 432 k-points, 5 steps): 13 s on 4 vCPUs (AMD EPYC)"}, {"method": "rVV10", "program": "VASP 6.6.1", "values": {"volume": 14.74, "a": 7.073}, "minus_measured": {"volume": 0.32, "a": 0.052}, "volume_above_measured_percent": 2.2}, {"method": "vdW-DF-cx", "program": "VASP 6.6.1", "values": {"volume": 14.17, "a": 6.979}, "minus_measured": {"volume": -0.25, "a": -0.042}, "volume_above_measured_percent": -1.8}, {"method": "vdW-DF2", "program": "VASP 6.6.1", "values": {"volume": 15.64, "a": 7.214}, "minus_measured": {"volume": 1.22, "a": 0.193}, "volume_above_measured_percent": 8.5}, {"method": "vdW-DF3-opt2", "program": "VASP 6.6.1", "values": {"volume": 14.28, "a": 6.998}, "minus_measured": {"volume": -0.14, "a": -0.023}, "volume_above_measured_percent": -1.0}], "meta-GGAs": [{"method": "LAK", "program": "VASP 6.6.1", "values": {"volume": 14.71, "a": 7.068}, "minus_measured": {"volume": 0.29, "a": 0.047}, "volume_above_measured_percent": 2.0}, {"method": "MS2", "program": "VASP 6.6.1", "values": {"volume": 13.94, "a": 6.943}, "minus_measured": {"volume": -0.48, "a": -0.078}, "volume_above_measured_percent": -3.3}, {"method": "OFR2", "program": "VASP 6.6.1", "values": {"volume": 13.8, "a": 6.918}, "minus_measured": {"volume": -0.62, "a": -0.103}, "volume_above_measured_percent": -4.3}, {"method": "revTPSS", "program": "VASP 6.6.1", "values": {"volume": 13.95, "a": 6.943}, "minus_measured": {"volume": -0.47, "a": -0.078}, "volume_above_measured_percent": -3.3}, {"method": "r²SCAN", "program": "our DFT code", "values": {"volume": 14.03, "a": 6.957}, "minus_measured": {"volume": -0.39, "a": -0.064}, "volume_above_measured_percent": -2.7, "vCPU_hours": 0.058, "longest_run": "Our DFT code, r²SCAN relaxation (6 atoms, 432 k-points, 3 steps): 13 s on 4 vCPUs (Intel Xeon Platinum 8488C)"}, {"method": "r²SCAN", "program": "VASP 6.6.1", "values": {"volume": 14.05, "a": 6.961}, "minus_measured": {"volume": -0.37, "a": -0.06}, "volume_above_measured_percent": -2.6}, {"method": "r²SCAN", "program": "ABINIT 10.8.3", "values": {"volume": 14.14, "a": 6.975}, "minus_measured": {"volume": -0.28, "a": -0.046}, "volume_above_measured_percent": -2.0}, {"method": "r²SCAN+D3", "program": "our DFT code", "values": {"volume": 13.69, "a": 6.9}, "minus_measured": {"volume": -0.73, "a": -0.121}, "volume_above_measured_percent": -5.1, "vCPU_hours": 0.099, "longest_run": "Our DFT code, r²SCAN+D3 relaxation (6 atoms, 432 k-points, 5 steps): 23 s on 4 vCPUs (AMD EPYC)"}, {"method": "r²SCAN+D4", "program": "our DFT code", "values": {"volume": 13.87, "a": 6.931}, "minus_measured": {"volume": -0.55, "a": -0.09}, "volume_above_measured_percent": -3.8, "vCPU_hours": 0.092, "longest_run": "Our DFT code, r²SCAN+D4 single point (6 atoms, 7×7×7 k-mesh, spin-polarised, light settings): 20 s on 4 vCPUs (AMD EPYC)"}, {"method": "r²SCAN+rVV10", "program": "our DFT code", "values": {"volume": 13.89, "a": 6.933}, "minus_measured": {"volume": -0.53, "a": -0.088}, "volume_above_measured_percent": -3.7, "vCPU_hours": 0.12, "longest_run": "Our DFT code, r²SCAN+rVV10 relaxation (6 atoms, 432 k-points, 4 steps): 30 s on 4 vCPUs (AMD EPYC)"}, {"method": "r²SCAN-L", "program": "VASP 6.6.1", "values": {"volume": 14.23, "a": 6.99}, "minus_measured": {"volume": -0.19, "a": -0.031}, "volume_above_measured_percent": -1.3}, {"method": "SCAN", "program": "VASP 6.6.1", "values": {"volume": 13.76, "a": 6.912}, "minus_measured": {"volume": -0.66, "a": -0.109}, "volume_above_measured_percent": -4.6}, {"method": "r²SCAN, at 300 K with vibrations", "program": "Our DFT code; the learned potential PET-OMAD; the learned potential PET-MAD; the learned potential PET-OMat", "structure_from": "r²SCAN", "calculation": "quasi-harmonic phonons", "notes": ["Learned potentials only chose its wavevectors and screened its stability."], "values": {"volume": 14.26}, "details": {"volume": "and 14.03 without them"}, "minus_measured": {"volume": -0.16}, "vCPU_hours": 1.3, "longest_run": "Our DFT code, r²SCAN single point (12 atoms, 150 k-points): 98 s on 4 vCPUs (AMD EPYC)"}], "hybrid functionals": [{"method": "B3LYP", "program": "our DFT code", "values": {"volume": 15.12, "a": 7.133}, "minus_measured": {"volume": 0.7, "a": 0.112}, "volume_above_measured_percent": 4.9, "vCPU_hours": 0.53, "longest_run": "Our DFT code, B3LYP relaxation (6 atoms, 5×5×5 k-mesh, 5 steps): 1.7 min on 16 vCPUs (AMD EPYC)"}, {"method": "HSE06", "program": "our DFT code", "values": {"volume": 14.72, "a": 7.07}, "minus_measured": {"volume": 0.3, "a": 0.049}, "volume_above_measured_percent": 2.1, "vCPU_hours": 0.23, "longest_run": "Our DFT code, HSE06 relaxation (6 atoms, 5×5×5 k-mesh, 5 steps): 37 s on 16 vCPUs (AMD EPYC)"}, {"method": "HSE06+D3", "program": "our DFT code", "values": {"volume": 13.69, "a": 6.9}, "minus_measured": {"volume": -0.73, "a": -0.121}, "volume_above_measured_percent": -5.1, "vCPU_hours": 0.38, "longest_run": "Our DFT code, HSE06+D3 relaxation (6 atoms, 5×5×5 k-mesh, 4 steps): 58 s on 16 vCPUs (AMD EPYC)"}, {"method": "HSEsol", "program": "our DFT code", "values": {"volume": 14.21, "a": 6.987}, "minus_measured": {"volume": -0.21, "a": -0.034}, "volume_above_measured_percent": -1.5, "vCPU_hours": 0.37, "longest_run": "Our DFT code, HSEsol relaxation (6 atoms, 5×5×5 k-mesh, 4 steps): 69 s on 16 vCPUs (AMD EPYC)"}, {"method": "PBE0", "program": "our DFT code", "values": {"volume": 14.71, "a": 7.068}, "minus_measured": {"volume": 0.29, "a": 0.047}, "volume_above_measured_percent": 2.0, "vCPU_hours": 0.44, "longest_run": "Our DFT code, PBE0 relaxation (6 atoms, 5×5×5 k-mesh, 5 steps): 84 s on 16 vCPUs (AMD EPYC)"}, {"method": "r²SCAN0", "program": "our DFT code", "values": {"volume": 14.36, "a": 7.011}, "minus_measured": {"volume": -0.06, "a": -0.01}, "volume_above_measured_percent": -0.4, "vCPU_hours": 0.27, "longest_run": "Our DFT code, r²SCAN0 relaxation (6 atoms, 5×5×5 k-mesh, 4 steps): 46 s on 16 vCPUs (AMD EPYC)"}, {"method": "r²SCANh", "program": "our DFT code", "values": {"volume": 14.2, "a": 6.985}, "minus_measured": {"volume": -0.22, "a": -0.036}, "volume_above_measured_percent": -1.5, "vCPU_hours": 0.43, "longest_run": "Our DFT code, r²SCANh relaxation (6 atoms, 5×5×5 k-mesh, 4 steps): 82 s on 16 vCPUs (AMD EPYC)"}]}, "without_a_value": [{"methods": ["AFQMC on the volume, on r²SCAN in our DFT code"], "why": "Our set-up doesn't run it: As it's set up here, AFQMC walks closed shells at one k-point, so it takes only an insulator without moments, and this crystal isn't one."}]}